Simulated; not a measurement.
{"formula": "ZrB12", "space_group": "Fm-3m", "property": "Sommerfeld coefficient", "units": {"Sommerfeld coefficient": "mJ/(mol K²)"}, "notes": ["A measured coefficient includes the enhancement of the electrons' mass by phonons and by spin fluctuations.", "The measured volume is a single paper's, mostly at room temperature, and other papers' can differ from it by 1 or 2%.", "A value from a ground state's bands leaves out spin–orbit coupling.", "The starting structure is a measured one from the Crystallography Open Database, with 13 atoms in the primitive cell.", "A method without structure_from relaxed the crystal itself. Its time sums all of its runs on this crystal, with any search of magnetic orders. A method with structure_from starts from that ground state, whose runs its time leaves out, and so does one with relaxed_again_from, which then relaxes the crystal by its own method. Runs on elements and free atoms, which many crystals share, are mostly left out too. Machines differ, so like runs' times can differ severalfold. K-points are counted before symmetry."], "measured": [{"quantity": "Sommerfeld coefficient", "value": 4.42, "conditions": "at low temperatures, from the heat capacity, on a single crystal", "source": "Lortz et al., arXiv:cond-mat/0502193, 2005"}], "calculated": {"the local density approximation": [{"method": "LDA's bands alone, averaged over about 0.1 eV", "program": "our DFT code", "values": {"Sommerfeld coefficient": 3.09}, "minus_measured": {"Sommerfeld coefficient": -1.33}, "volume_above_measured_percent": -4.0, "vCPU_hours": 0.033, "longest_run": "Our DFT code, LDA single point with band energies (13 atoms, 8×8×8 k-mesh, bands at 96 k-points): 8 s on 4 vCPUs (AMD EPYC)"}], "GGAs": [{"method": "BLYP's bands alone, averaged over about 0.1 eV", "program": "our DFT code", "values": {"Sommerfeld coefficient": 3.19}, "minus_measured": {"Sommerfeld coefficient": -1.23}, "volume_above_measured_percent": 1.7, "vCPU_hours": 0.032, "longest_run": "Our DFT code, BLYP relaxation (13 atoms, 7×7×7 k-mesh, 6 steps): 6 s on 4 vCPUs (AMD EPYC)"}, {"method": "PBE's bands alone, averaged over about 0.1 eV", "program": "our DFT code", "values": {"Sommerfeld coefficient": 3.09}, "minus_measured": {"Sommerfeld coefficient": -1.33}, "volume_above_measured_percent": -0.3, "vCPU_hours": 0.032, "longest_run": "Our DFT code, PBE single point with band energies (13 atoms, 432 k-points, bands at 83 k-points): 7 s on 4 vCPUs (AMD EPYC)"}, {"method": "PBEsol's bands alone, averaged over about 0.1 eV", "program": "our DFT code", "values": {"Sommerfeld coefficient": 3.13}, "minus_measured": {"Sommerfeld coefficient": -1.29}, "volume_above_measured_percent": -1.7, "vCPU_hours": 0.033, "longest_run": "Our DFT code, PBEsol relaxation (13 atoms, 7×7×7 k-mesh, 6 steps): 6 s on 4 vCPUs (AMD EPYC)"}, {"method": "revPBE's bands alone, averaged over about 0.1 eV", "program": "our DFT code", "values": {"Sommerfeld coefficient": 3.12}, "minus_measured": {"Sommerfeld coefficient": -1.3}, "volume_above_measured_percent": 1.0, "vCPU_hours": 0.032, "longest_run": "Our DFT code, revPBE single point with band energies (13 atoms, 432 k-points, bands at 83 k-points): 6 s on 4 vCPUs (AMD EPYC)"}, {"method": "RPBE's bands alone, averaged over about 0.1 eV", "program": "our DFT code", "values": {"Sommerfeld coefficient": 3.13}, "minus_measured": {"Sommerfeld coefficient": -1.29}, "volume_above_measured_percent": 1.4, "vCPU_hours": 0.031, "longest_run": "Our DFT code, RPBE relaxation (13 atoms, 7×7×7 k-mesh, 6 steps): 6 s on 4 vCPUs (AMD EPYC)"}], "GGAs with dispersion forces": [{"method": "BEEF-vdW's bands alone, averaged over about 0.1 eV", "program": "VASP 6.6.1", "values": {"Sommerfeld coefficient": 3.08}, "minus_measured": {"Sommerfeld coefficient": -1.34}, "volume_above_measured_percent": -0.2}, {"method": "optB86b-vdW's bands alone, averaged over about 0.1 eV", "program": "VASP 6.6.1", "values": {"Sommerfeld coefficient": 3.08}, "minus_measured": {"Sommerfeld coefficient": -1.34}, "volume_above_measured_percent": -0.3}, {"method": "optB88-vdW's bands alone, averaged over about 0.1 eV", "program": "VASP 6.6.1", "values": {"Sommerfeld coefficient": 3.11}, "minus_measured": {"Sommerfeld coefficient": -1.31}, "volume_above_measured_percent": 0.0}, {"method": "PBE+D3's bands alone, averaged over about 0.1 eV", "program": "our DFT code", "values": {"Sommerfeld coefficient": 3.11}, "minus_measured": {"Sommerfeld coefficient": -1.31}, "volume_above_measured_percent": -2.5, "vCPU_hours": 0.032, "longest_run": "Our DFT code, PBE+D3 single point with band energies (13 atoms, 432 k-points, bands at 96 k-points): 7 s on 4 vCPUs (AMD EPYC)"}, {"method": "rev-vdW-DF2's bands alone, averaged over about 0.1 eV", "program": "VASP 6.6.1", "values": {"Sommerfeld coefficient": 3.07}, "minus_measured": {"Sommerfeld coefficient": -1.35}, "volume_above_measured_percent": -0.6}, {"method": "revPBE+D3's bands alone, averaged over about 0.1 eV", "program": "our DFT code", "values": {"Sommerfeld coefficient": 3.08}, "minus_measured": {"Sommerfeld coefficient": -1.34}, "volume_above_measured_percent": -3.4, "vCPU_hours": 0.032, "longest_run": "Our DFT code, revPBE+D3 single point with band energies (13 atoms, 432 k-points, bands at 96 k-points): 6 s on 4 vCPUs (AMD EPYC)"}, {"method": "rVV10's bands alone, averaged over about 0.1 eV", "program": "VASP 6.6.1", "values": {"Sommerfeld coefficient": 3.1}, "minus_measured": {"Sommerfeld coefficient": -1.32}, "volume_above_measured_percent": 0.2}, {"method": "vdW-DF-cx's bands alone, averaged over about 0.1 eV", "program": "VASP 6.6.1", "values": {"Sommerfeld coefficient": 3.07}, "minus_measured": {"Sommerfeld coefficient": -1.35}, "volume_above_measured_percent": -0.3}, {"method": "vdW-DF2's bands alone, averaged over about 0.1 eV", "program": "VASP 6.6.1", "values": {"Sommerfeld coefficient": 3.2}, "minus_measured": {"Sommerfeld coefficient": -1.22}, "volume_above_measured_percent": 2.1}, {"method": "vdW-DF3-opt2's bands alone, averaged over about 0.1 eV", "program": "VASP 6.6.1", "values": {"Sommerfeld coefficient": 3.14}, "minus_measured": {"Sommerfeld coefficient": -1.28}, "volume_above_measured_percent": -1.0}], "meta-GGAs": [{"method": "LAK's bands alone, averaged over about 0.1 eV", "program": "VASP 6.6.1", "values": {"Sommerfeld coefficient": 2.87}, "minus_measured": {"Sommerfeld coefficient": -1.55}, "volume_above_measured_percent": 0.2}, {"method": "MS2's bands alone, averaged over about 0.1 eV", "program": "VASP 6.6.1", "values": {"Sommerfeld coefficient": 2.99}, "minus_measured": {"Sommerfeld coefficient": -1.43}, "volume_above_measured_percent": -1.5}, {"method": "revTPSS's bands alone, averaged over about 0.1 eV", "program": "VASP 6.6.1", "values": {"Sommerfeld coefficient": 3.06}, "minus_measured": {"Sommerfeld coefficient": -1.36}, "volume_above_measured_percent": -1.6}, {"method": "r²SCAN's bands alone, averaged over about 0.1 eV", "program": "our DFT code", "values": {"Sommerfeld coefficient": 2.91}, "minus_measured": {"Sommerfeld coefficient": -1.51}, "volume_above_measured_percent": -0.6, "vCPU_hours": 0.043, "longest_run": "Our DFT code, r²SCAN single point (13 atoms, 1,024 k-points): 10 s on 4 vCPUs (Intel Xeon)"}, {"method": "r²SCAN's bands alone, averaged over about 0.1 eV", "program": "VASP 6.6.1", "values": {"Sommerfeld coefficient": 2.9}, "minus_measured": {"Sommerfeld coefficient": -1.52}, "volume_above_measured_percent": -0.6}, {"method": "r²SCAN+D3's bands alone, averaged over about 0.1 eV", "program": "our DFT code", "values": {"Sommerfeld coefficient": 2.96}, "minus_measured": {"Sommerfeld coefficient": -1.46}, "volume_above_measured_percent": -1.6, "vCPU_hours": 0.037, "longest_run": "Our DFT code, r²SCAN+D3 single point with band energies (13 atoms, 432 k-points, bands at 96 k-points): 8 s on 4 vCPUs (AMD EPYC)"}, {"method": "r²SCAN+D4's bands alone, averaged over about 0.1 eV", "program": "our DFT code", "values": {"Sommerfeld coefficient": 2.97}, "minus_measured": {"Sommerfeld coefficient": -1.45}, "volume_above_measured_percent": -1.4, "vCPU_hours": 0.037, "longest_run": "Our DFT code, r²SCAN+D4 single point with band energies (13 atoms, 432 k-points, bands at 96 k-points): 8 s on 4 vCPUs (AMD EPYC)"}, {"method": "r²SCAN+rVV10's bands alone, averaged over about 0.1 eV", "program": "our DFT code", "values": {"Sommerfeld coefficient": 2.98}, "minus_measured": {"Sommerfeld coefficient": -1.44}, "volume_above_measured_percent": -0.9, "vCPU_hours": 0.05, "longest_run": "Our DFT code, r²SCAN+rVV10 relaxation (13 atoms, 7×7×7 k-mesh, 5 steps): 8 s on 4 vCPUs (AMD EPYC)"}, {"method": "SCAN's bands alone, averaged over about 0.1 eV", "program": "VASP 6.6.1", "values": {"Sommerfeld coefficient": 2.97}, "minus_measured": {"Sommerfeld coefficient": -1.45}, "volume_above_measured_percent": -1.2}]}, "without_a_value": [{"methods": ["AM05 in VASP"], "why": "It gave no result. The electrons did not reach self-consistency."}, {"methods": ["OFR2 in VASP"], "why": "Our set-up doesn't run it."}]}